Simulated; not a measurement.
{"formula": "HoIr", "space_group": "Pm-3m", "property": "cell", "units": {"volume": "Å³ per atom", "a": "Å"}, "notes": ["The measured volume is a single paper's, mostly at room temperature, and other papers' can differ from it by 1 or 2%.", "A calculated cell leaves out zero-point and thermal expansion, unless its method names them.", "The starting structure is a measured one from the Crystallography Open Database, with 2 atoms in the primitive cell.", "Our PAW files hold the 4f electrons of Ho in the core, as those of a trivalent ion, so its 4f moments and levels are left out unless a method treats that shell by name.", "Each ground state has the lowest of a few collinear magnetic orders, which needn't be the real crystal's.", "A method without structure_from relaxed the crystal itself. Its time sums all of its runs on this crystal, with any search of magnetic orders. A method with structure_from starts from that ground state, whose runs its time leaves out, and so does one with relaxed_again_from, which then relaxes the crystal by its own method. Runs on elements and free atoms, which many crystals share, are mostly left out too. Machines differ, so like runs' times can differ severalfold. K-points are counted before symmetry."], "measured": [{"quantity": "volume", "value": 19.36, "conditions": "at an unlisted temperature", "source": "Acta Crystallographica 18, 837, 1965; COD 2310186"}, {"quantity": "a", "value": 3.383, "conditions": "at an unlisted temperature", "source": "Acta Crystallographica 18, 837, 1965; COD 2310186"}], "calculated": {"learned potentials": [{"method": "MACE-MPA-0 (a learned potential that was trained on PBE), at its own relaxed structure and not DFT's", "program": "UPET 0.3.1; MACE 0.3.16; ASE 3.30", "calculation": "a look by learned potentials", "values": {"volume": 19.88}, "minus_measured": {"volume": 0.52}, "vCPU_hours": 0.19, "longest_run": "The learned potentials MACE-MPA-0 and PET-OMat, relaxation in each (36 atoms): 36 s on 4 vCPUs (AMD EPYC)", "time_is_shared_with": ["PET-OMat"]}, {"method": "PET-OMat (a learned potential that was trained on PBE), at its own relaxed structure and not DFT's", "program": "UPET 0.3.1; MACE 0.3.16; ASE 3.30", "calculation": "a look by learned potentials", "values": {"volume": 19.82}, "minus_measured": {"volume": 0.46}, "vCPU_hours": 0.19, "longest_run": "The learned potentials MACE-MPA-0 and PET-OMat, relaxation in each (36 atoms): 36 s on 4 vCPUs (AMD EPYC)", "time_is_shared_with": ["MACE-MPA-0"]}], "the local density approximation": [{"method": "LDA", "program": "our DFT code", "values": {"volume": 18.46, "a": 3.33}, "minus_measured": {"volume": -0.9, "a": -0.053}, "volume_above_measured_percent": -4.7, "magnetic_order": "none", "vCPU_hours": 0.022, "longest_run": "Our DFT code, LDA relaxation (2 atoms, 2,916 k-points, 5 steps): 6 s on 4 vCPUs (AMD EPYC)"}], "GGAs": [{"method": "AM05", "program": "VASP 6.6.1", "values": {"volume": 18.92, "a": 3.357}, "minus_measured": {"volume": -0.44, "a": -0.026}, "volume_above_measured_percent": -2.3, "magnetic_order": "none"}, {"method": "BLYP", "program": "our DFT code", "values": {"volume": 20.79, "a": 3.464}, "minus_measured": {"volume": 1.43, "a": 0.081}, "volume_above_measured_percent": 7.4, "magnetic_order": "none", "vCPU_hours": 0.073, "longest_run": "Our DFT code, BLYP relaxation (2 atoms, 2,916 k-points, spin-polarised, 6 steps): 14 s on 4 vCPUs (AMD EPYC)"}, {"method": "PBE", "program": "VASP 6.6.1", "values": {"volume": 19.82, "a": 3.41}, "minus_measured": {"volume": 0.46, "a": 0.027}, "volume_above_measured_percent": 2.4, "magnetic_order": "none"}, {"method": "PBE", "program": "our DFT code", "values": {"volume": 19.82, "a": 3.41}, "minus_measured": {"volume": 0.46, "a": 0.027}, "volume_above_measured_percent": 2.4, "magnetic_order": "none", "vCPU_hours": 0.04, "longest_run": "Our DFT code, PBE relaxation (2 atoms, 2,916 k-points, spin-polarised, 5 steps): 12 s on 4 vCPUs (AMD EPYC)"}, {"method": "PBEsol", "program": "our DFT code", "values": {"volume": 18.97, "a": 3.36}, "minus_measured": {"volume": -0.39, "a": -0.023}, "volume_above_measured_percent": -2.0, "magnetic_order": "none", "vCPU_hours": 0.051, "longest_run": "Our DFT code, PBEsol relaxation (2 atoms, 2,916 k-points, spin-polarised, 7 steps): 16 s on 4 vCPUs (AMD EPYC)"}, {"method": "PBEsol", "program": "VASP 6.6.1", "values": {"volume": 18.98, "a": 3.361}, "minus_measured": {"volume": -0.38, "a": -0.022}, "volume_above_measured_percent": -2.0, "magnetic_order": "none"}, {"method": "revPBE", "program": "our DFT code", "values": {"volume": 20.16, "a": 3.429}, "minus_measured": {"volume": 0.8, "a": 0.046}, "volume_above_measured_percent": 4.1, "magnetic_order": "none", "vCPU_hours": 0.051, "longest_run": "Our DFT code, revPBE relaxation (2 atoms, 2,916 k-points, spin-polarised, 7 steps): 16 s on 4 vCPUs (AMD EPYC)"}, {"method": "RPBE", "program": "our DFT code", "values": {"volume": 20.3, "a": 3.437}, "minus_measured": {"volume": 0.94, "a": 0.054}, "volume_above_measured_percent": 4.9, "magnetic_order": "none", "vCPU_hours": 0.049, "longest_run": "Our DFT code, RPBE relaxation (2 atoms, 2,916 k-points, spin-polarised, 6 steps): 15 s on 4 vCPUs (AMD EPYC)"}], "GGAs with dispersion forces": [{"method": "BEEF-vdW", "program": "VASP 6.6.1", "values": {"volume": 20.01, "a": 3.421}, "minus_measured": {"volume": 0.65, "a": 0.038}, "volume_above_measured_percent": 3.4, "magnetic_order": "none"}, {"method": "optB86b-vdW", "program": "VASP 6.6.1", "values": {"volume": 19.35, "a": 3.382}, "minus_measured": {"volume": -0.01, "a": -0.001}, "volume_above_measured_percent": -0.1, "magnetic_order": "none"}, {"method": "optB88-vdW", "program": "VASP 6.6.1", "values": {"volume": 19.71, "a": 3.403}, "minus_measured": {"volume": 0.35, "a": 0.02}, "volume_above_measured_percent": 1.8, "magnetic_order": "none"}, {"method": "PBE+D3", "program": "our DFT code", "values": {"volume": 19.17, "a": 3.372}, "minus_measured": {"volume": -0.19, "a": -0.011}, "volume_above_measured_percent": -1.0, "magnetic_order": "none", "vCPU_hours": 0.038, "longest_run": "Our DFT code, PBE+D3 relaxation (2 atoms, 2,916 k-points, spin-polarised, 5 steps): 11 s on 4 vCPUs (AMD EPYC)"}, {"method": "rev-vdW-DF2", "program": "VASP 6.6.1", "values": {"volume": 19.38, "a": 3.385}, "minus_measured": {"volume": 0.02, "a": 0.002}, "volume_above_measured_percent": 0.1, "magnetic_order": "none"}, {"method": "revPBE+D3", "program": "our DFT code", "values": {"volume": 18.96, "a": 3.36}, "minus_measured": {"volume": -0.4, "a": -0.023}, "volume_above_measured_percent": -2.0, "magnetic_order": "none", "vCPU_hours": 0.051, "longest_run": "Our DFT code, revPBE+D3 relaxation (2 atoms, 2,916 k-points, spin-polarised, 7 steps): 16 s on 4 vCPUs (AMD EPYC)"}, {"method": "rVV10", "program": "VASP 6.6.1", "values": {"volume": 20.35, "a": 3.44}, "minus_measured": {"volume": 0.99, "a": 0.057}, "volume_above_measured_percent": 5.1, "magnetic_order": "none"}, {"method": "vdW-DF-cx", "program": "VASP 6.6.1", "values": {"volume": 19.08, "a": 3.367}, "minus_measured": {"volume": -0.28, "a": -0.016}, "volume_above_measured_percent": -1.4, "magnetic_order": "none"}, {"method": "vdW-DF2", "program": "VASP 6.6.1", "values": {"volume": 21.44, "a": 3.5}, "minus_measured": {"volume": 2.08, "a": 0.117}, "volume_above_measured_percent": 10.7, "magnetic_order": "none"}, {"method": "vdW-DF3-opt2", "program": "VASP 6.6.1", "values": {"volume": 19.31, "a": 3.38}, "minus_measured": {"volume": -0.05, "a": -0.003}, "volume_above_measured_percent": -0.3, "magnetic_order": "none"}], "meta-GGAs": [{"method": "LAK", "program": "VASP 6.6.1", "values": {"volume": 20.41, "a": 3.443}, "minus_measured": {"volume": 1.05, "a": 0.06}, "volume_above_measured_percent": 5.4, "magnetic_order": "antiferromagnetic"}, {"method": "MS2", "program": "VASP 6.6.1", "values": {"volume": 18.96, "a": 3.36}, "minus_measured": {"volume": -0.4, "a": -0.023}, "volume_above_measured_percent": -2.1, "magnetic_order": "none"}, {"method": "OFR2", "program": "VASP 6.6.1", "values": {"volume": 19.11, "a": 3.368}, "minus_measured": {"volume": -0.25, "a": -0.015}, "volume_above_measured_percent": -1.3, "magnetic_order": "none"}, {"method": "revTPSS", "program": "VASP 6.6.1", "values": {"volume": 19.08, "a": 3.367}, "minus_measured": {"volume": -0.28, "a": -0.016}, "volume_above_measured_percent": -1.5, "magnetic_order": "none"}, {"method": "r²SCAN", "program": "our DFT code", "values": {"volume": 19.42, "a": 3.387}, "minus_measured": {"volume": 0.06, "a": 0.004}, "volume_above_measured_percent": 0.3, "magnetic_order": "antiferromagnetic, undecided"}, {"method": "r²SCAN", "program": "VASP 6.6.1", "values": {"volume": 19.48, "a": 3.39}, "minus_measured": {"volume": 0.12, "a": 0.007}, "volume_above_measured_percent": 0.6, "magnetic_order": "antiferromagnetic, undecided"}, {"method": "r²SCAN+D3", "program": "our DFT code", "values": {"volume": 19.14, "a": 3.37}, "minus_measured": {"volume": -0.22, "a": -0.013}, "volume_above_measured_percent": -1.1, "magnetic_order": "antiferromagnetic, undecided", "vCPU_hours": 0.39, "longest_run": "Our DFT code, r²SCAN+D3 single point with band energies (4 atoms, 2,744 k-points, bands at 270 k-points, spin-polarised): 25 s on 16 vCPUs (Intel Xeon)"}, {"method": "r²SCAN+D4", "program": "our DFT code", "values": {"volume": 19.23, "a": 3.375}, "minus_measured": {"volume": -0.13, "a": -0.008}, "volume_above_measured_percent": -0.7, "magnetic_order": "antiferromagnetic, undecided", "vCPU_hours": 0.34, "longest_run": "Our DFT code, r²SCAN+D4 single point with band energies (4 atoms, 2,744 k-points, bands at 270 k-points, spin-polarised): 23 s on 16 vCPUs (Intel Xeon)"}, {"method": "r²SCAN+rVV10", "program": "our DFT code", "values": {"volume": 19.16, "a": 3.371}, "minus_measured": {"volume": -0.2, "a": -0.012}, "volume_above_measured_percent": -1.0, "magnetic_order": "antiferromagnetic, undecided"}, {"method": "SCAN", "program": "VASP 6.6.1", "values": {"volume": 19.02, "a": 3.363}, "minus_measured": {"volume": -0.34, "a": -0.02}, "volume_above_measured_percent": -1.8, "magnetic_order": "ferromagnetic, too faint to trust"}], "hybrid functionals": [{"method": "B3LYP", "program": "our DFT code", "values": {"volume": 20.22, "a": 3.433}, "minus_measured": {"volume": 0.86, "a": 0.05}, "volume_above_measured_percent": 4.5, "magnetic_order": "antiferromagnetic, undecided", "vCPU_hours": 8.0, "longest_run": "Our DFT code, B3LYP relaxation (4 atoms, 512 k-points, spin-polarised, 6 steps): 14 min on 16 vCPUs (AMD EPYC)"}, {"method": "HSE06", "program": "our DFT code", "values": {"volume": 19.39, "a": 3.385}, "minus_measured": {"volume": 0.03, "a": 0.002}, "volume_above_measured_percent": 0.2, "magnetic_order": "antiferromagnetic, undecided", "vCPU_hours": 5.7, "longest_run": "Our DFT code, HSE06 relaxation (4 atoms, 512 k-points, spin-polarised, 4 steps): 7.7 min on 16 vCPUs (AMD EPYC)"}, {"method": "HSE06+D3", "program": "our DFT code", "values": {"volume": 18.49, "a": 3.332}, "minus_measured": {"volume": -0.87, "a": -0.051}, "volume_above_measured_percent": -4.5, "magnetic_order": "antiferromagnetic, undecided", "vCPU_hours": 8.1, "longest_run": "Our DFT code, HSE06+D3 relaxation (4 atoms, 512 k-points, spin-polarised, 6 steps): 18 min on 16 vCPUs (AMD EPYC)"}, {"method": "HSEsol", "program": "our DFT code", "values": {"volume": 18.85, "a": 3.353}, "minus_measured": {"volume": -0.51, "a": -0.03}, "volume_above_measured_percent": -2.6, "magnetic_order": "antiferromagnetic, undecided", "vCPU_hours": 8.8, "longest_run": "Our DFT code, HSEsol relaxation (4 atoms, 512 k-points, spin-polarised, 6 steps): 19 min on 16 vCPUs (Intel Xeon)"}, {"method": "r²SCAN0", "program": "our DFT code", "values": {"volume": 19.28, "a": 3.378}, "minus_measured": {"volume": -0.08, "a": -0.005}, "volume_above_measured_percent": -0.4, "magnetic_order": "antiferromagnetic, undecided", "vCPU_hours": 7.9, "longest_run": "Our DFT code, r²SCAN0 relaxation (4 atoms, 512 k-points, spin-polarised, 4 steps): 9.4 min on 16 vCPUs (AMD EPYC)"}, {"method": "r²SCANh", "program": "our DFT code", "values": {"volume": 19.35, "a": 3.382}, "minus_measured": {"volume": -0.01, "a": -0.001}, "volume_above_measured_percent": -0.1, "magnetic_order": "antiferromagnetic, undecided", "vCPU_hours": 6.0, "longest_run": "Our DFT code, r²SCANh relaxation (4 atoms, 512 k-points, spin-polarised, 4 steps): 12 min on 16 vCPUs (AMD EPYC)"}]}, "without_a_value": [{"methods": ["PBE0 in our DFT code"], "why": "It gave no result. The electrons lost their state as the crystal relaxed in PBE0."}, {"methods": ["HSE06 in VASP"], "why": "Our set-up doesn't run it."}, {"methods": ["r²SCAN in ABINIT"], "why": "Our set-up doesn't run it."}, {"methods": ["r²SCAN-L in VASP"], "why": "Our set-up doesn't run it."}]}